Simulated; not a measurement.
{"formula": "Cu3N", "space_group": "Pm-3m", "property": "cell", "units": {"volume": "Å³ per atom", "a": "Å"}, "notes": ["The measured volume is a single paper's, mostly at room temperature, and other papers' can differ from it by 1 or 2%.", "A calculated cell leaves out zero-point and thermal expansion, unless its method names them.", "The starting structure is a measured one from the Crystallography Open Database, with 4 atoms in the primitive cell.", "A method without structure_from relaxed the crystal itself. Its time sums all of its runs on this crystal, with any search of magnetic orders. A method with structure_from starts from that ground state, whose runs its time leaves out, and so does one with relaxed_again_from, which then relaxes the crystal by its own method. Runs on elements and free atoms, which many crystals share, are mostly left out too. Machines differ, so like runs' times can differ severalfold. K-points are counted before symmetry."], "measured": [{"quantity": "volume", "value": 13.87, "conditions": "at an unlisted temperature", "source": "Zachwieja and Jacobs, Journal of the Less-Common Metals 161, 175, 1990; COD 1536894"}, {"quantity": "a", "value": 3.814, "conditions": "at an unlisted temperature", "source": "Zachwieja and Jacobs, Journal of the Less-Common Metals 161, 175, 1990; COD 1536894"}], "calculated": {"the local density approximation": [{"method": "LDA", "program": "our DFT code", "values": {"volume": 12.88, "a": 3.721}, "minus_measured": {"volume": -0.99, "a": -0.093}, "volume_above_measured_percent": -7.1, "vCPU_hours": 0.047, "longest_run": "Our DFT code, LDA relaxation (4 atoms, 4,394 k-points, 4 steps): 9 s on 4 vCPUs (AMD EPYC)"}], "GGAs": [{"method": "AM05", "program": "VASP 6.6.1", "values": {"volume": 13.4, "a": 3.77}, "minus_measured": {"volume": -0.47, "a": -0.044}, "volume_above_measured_percent": -3.4}, {"method": "BLYP", "program": "our DFT code", "values": {"volume": 14.74, "a": 3.892}, "minus_measured": {"volume": 0.87, "a": 0.078}, "volume_above_measured_percent": 6.3, "vCPU_hours": 0.026, "longest_run": "Our DFT code, BLYP relaxation (4 atoms, 500 k-points, 6 steps): 6 s on 4 vCPUs (Intel Xeon)"}, {"method": "PBE", "program": "VASP 6.6.1", "values": {"volume": 14.03, "a": 3.828}, "minus_measured": {"volume": 0.16, "a": 0.014}, "volume_above_measured_percent": 1.1}, {"method": "PBE", "program": "our DFT code", "values": {"volume": 14.02, "a": 3.827}, "minus_measured": {"volume": 0.15, "a": 0.013}, "volume_above_measured_percent": 1.1, "vCPU_hours": 0.033, "longest_run": "Our DFT code, PBE single point (4 atoms, 256 k-points, light settings): 5 s on 4 vCPUs (Intel Xeon)"}, {"method": "PBEsol", "program": "our DFT code", "values": {"volume": 13.35, "a": 3.765}, "minus_measured": {"volume": -0.52, "a": -0.049}, "volume_above_measured_percent": -3.8, "vCPU_hours": 0.05, "longest_run": "Our DFT code, PBEsol relaxation (4 atoms, 4,000 k-points, 4 steps): 9 s on 4 vCPUs (AMD EPYC)"}, {"method": "PBEsol", "program": "VASP 6.6.1", "values": {"volume": 13.39, "a": 3.77}, "minus_measured": {"volume": -0.48, "a": -0.044}, "volume_above_measured_percent": -3.5}, {"method": "revPBE", "program": "our DFT code", "values": {"volume": 14.36, "a": 3.859}, "minus_measured": {"volume": 0.49, "a": 0.045}, "volume_above_measured_percent": 3.5, "vCPU_hours": 0.032, "longest_run": "Our DFT code, revPBE single point (4 atoms, 256 k-points, light settings): 5 s on 4 vCPUs (Intel Xeon)"}, {"method": "RPBE", "program": "our DFT code", "values": {"volume": 14.5, "a": 3.871}, "minus_measured": {"volume": 0.63, "a": 0.057}, "volume_above_measured_percent": 4.5, "vCPU_hours": 0.032, "longest_run": "Our DFT code, RPBE single point (4 atoms, 256 k-points, spin-polarised, light settings): 5 s on 4 vCPUs (Intel Xeon)"}], "GGAs with dispersion forces": [{"method": "BEEF-vdW", "program": "VASP 6.6.1", "values": {"volume": 14.4, "a": 3.862}, "minus_measured": {"volume": 0.53, "a": 0.048}, "volume_above_measured_percent": 3.8}, {"method": "optB86b-vdW", "program": "VASP 6.6.1", "values": {"volume": 13.75, "a": 3.803}, "minus_measured": {"volume": -0.12, "a": -0.011}, "volume_above_measured_percent": -0.9}, {"method": "optB88-vdW", "program": "VASP 6.6.1", "values": {"volume": 13.99, "a": 3.825}, "minus_measured": {"volume": 0.12, "a": 0.011}, "volume_above_measured_percent": 0.9}, {"method": "PBE+D3", "program": "our DFT code", "values": {"volume": 13.53, "a": 3.782}, "minus_measured": {"volume": -0.34, "a": -0.032}, "volume_above_measured_percent": -2.5, "vCPU_hours": 0.036, "longest_run": "Our DFT code, PBE+D3 single point with band energies (4 atoms, 500 k-points, bands at 86 k-points): 6 s on 4 vCPUs (Intel Xeon)"}, {"method": "rev-vdW-DF2", "program": "VASP 6.6.1", "values": {"volume": 13.81, "a": 3.809}, "minus_measured": {"volume": -0.06, "a": -0.005}, "volume_above_measured_percent": -0.4}, {"method": "revPBE+D3", "program": "our DFT code", "values": {"volume": 13.38, "a": 3.768}, "minus_measured": {"volume": -0.49, "a": -0.046}, "volume_above_measured_percent": -3.6, "vCPU_hours": 0.052, "longest_run": "Our DFT code, revPBE+D3 relaxation (4 atoms, 4,000 k-points, 4 steps): 16 s on 4 vCPUs (Intel Xeon)"}, {"method": "rVV10", "program": "VASP 6.6.1", "values": {"volume": 14.29, "a": 3.852}, "minus_measured": {"volume": 0.42, "a": 0.038}, "volume_above_measured_percent": 3.0}, {"method": "vdW-DF-cx", "program": "VASP 6.6.1", "values": {"volume": 13.56, "a": 3.785}, "minus_measured": {"volume": -0.31, "a": -0.029}, "volume_above_measured_percent": -2.3}, {"method": "vdW-DF2", "program": "VASP 6.6.1", "values": {"volume": 15.3, "a": 3.94}, "minus_measured": {"volume": 1.43, "a": 0.126}, "volume_above_measured_percent": 10.3}, {"method": "vdW-DF3-opt2", "program": "VASP 6.6.1", "values": {"volume": 13.75, "a": 3.803}, "minus_measured": {"volume": -0.12, "a": -0.011}, "volume_above_measured_percent": -0.9}], "meta-GGAs": [{"method": "LAK", "program": "VASP 6.6.1", "values": {"volume": 14.36, "a": 3.859}, "minus_measured": {"volume": 0.49, "a": 0.045}, "volume_above_measured_percent": 3.5}, {"method": "MS2", "program": "VASP 6.6.1", "values": {"volume": 13.45, "a": 3.775}, "minus_measured": {"volume": -0.42, "a": -0.039}, "volume_above_measured_percent": -3.1}, {"method": "OFR2", "program": "VASP 6.6.1", "values": {"volume": 13.45, "a": 3.776}, "minus_measured": {"volume": -0.42, "a": -0.038}, "volume_above_measured_percent": -3.0}, {"method": "revTPSS", "program": "VASP 6.6.1", "values": {"volume": 13.5, "a": 3.779}, "minus_measured": {"volume": -0.37, "a": -0.035}, "volume_above_measured_percent": -2.7}, {"method": "r²SCAN", "program": "our DFT code", "values": {"volume": 13.58, "a": 3.788}, "minus_measured": {"volume": -0.29, "a": -0.026}, "volume_above_measured_percent": -2.1, "vCPU_hours": 0.039, "longest_run": "Our DFT code, r²SCAN single point (4 atoms, 256 k-points, spin-polarised): 5 s on 4 vCPUs (AMD EPYC)"}, {"method": "r²SCAN", "program": "VASP 6.6.1", "values": {"volume": 13.56, "a": 3.785}, "minus_measured": {"volume": -0.31, "a": -0.029}, "volume_above_measured_percent": -2.2}, {"method": "r²SCAN", "program": "ABINIT 10.8.3", "values": {"volume": 13.65, "a": 3.793}, "minus_measured": {"volume": -0.22, "a": -0.021}, "volume_above_measured_percent": -1.6}, {"method": "r²SCAN+D3", "program": "our DFT code", "values": {"volume": 13.37, "a": 3.768}, "minus_measured": {"volume": -0.5, "a": -0.046}, "volume_above_measured_percent": -3.6, "vCPU_hours": 0.033, "longest_run": "Our DFT code, r²SCAN+D3 single point (4 atoms, 256 k-points, spin-polarised): 4 s on 4 vCPUs (AMD EPYC)"}, {"method": "r²SCAN+D4", "program": "our DFT code", "values": {"volume": 13.44, "a": 3.774}, "minus_measured": {"volume": -0.43, "a": -0.04}, "volume_above_measured_percent": -3.1, "vCPU_hours": 0.043, "longest_run": "Our DFT code, r²SCAN+D4 single point with band energies (4 atoms, 500 k-points, bands at 13 k-points): 7 s on 4 vCPUs (Intel Xeon)"}, {"method": "r²SCAN+rVV10", "program": "our DFT code", "values": {"volume": 13.44, "a": 3.775}, "minus_measured": {"volume": -0.43, "a": -0.039}, "volume_above_measured_percent": -3.1, "vCPU_hours": 0.04, "longest_run": "Our DFT code, r²SCAN+rVV10 single point with band energies (4 atoms, 500 k-points, bands at 13 k-points): 7 s on 4 vCPUs (Intel Xeon)"}, {"method": "r²SCAN-L", "program": "VASP 6.6.1", "values": {"volume": 13.82, "a": 3.809}, "minus_measured": {"volume": -0.05, "a": -0.005}, "volume_above_measured_percent": -0.4}, {"method": "SCAN", "program": "VASP 6.6.1", "values": {"volume": 13.44, "a": 3.774}, "minus_measured": {"volume": -0.43, "a": -0.04}, "volume_above_measured_percent": -3.1}], "hybrid functionals": [{"method": "B3LYP", "program": "our DFT code", "values": {"volume": 14.5, "a": 3.87}, "minus_measured": {"volume": 0.63, "a": 0.056}, "volume_above_measured_percent": 4.5, "vCPU_hours": 0.34, "longest_run": "Our DFT code, B3LYP single point (4 atoms, 128 k-points, spin-polarised): 19 s on 16 vCPUs (AMD EPYC)"}, {"method": "HSE06", "program": "our DFT code", "values": {"volume": 13.93, "a": 3.82}, "minus_measured": {"volume": 0.06, "a": 0.006}, "volume_above_measured_percent": 0.4, "vCPU_hours": 0.33, "longest_run": "Our DFT code, HSE06 relaxation (4 atoms, 128 k-points, 5 steps): 16 s on 16 vCPUs (Intel Xeon)"}, {"method": "HSE06+D3", "program": "our DFT code", "values": {"volume": 13.35, "a": 3.766}, "minus_measured": {"volume": -0.52, "a": -0.048}, "volume_above_measured_percent": -3.8, "vCPU_hours": 0.36, "longest_run": "Our DFT code, HSE06+D3 single point (4 atoms, 128 k-points, spin-polarised): 33 s on 16 vCPUs (AMD EPYC)"}, {"method": "HSEsol", "program": "our DFT code", "values": {"volume": 13.45, "a": 3.775}, "minus_measured": {"volume": -0.42, "a": -0.039}, "volume_above_measured_percent": -3.1, "vCPU_hours": 0.52, "longest_run": "Our DFT code, HSEsol relaxation (4 atoms, 128 k-points, 4 steps): 53 s on 16 vCPUs (AMD EPYC)"}, {"method": "PBE0", "program": "our DFT code", "values": {"volume": 13.92, "a": 3.819}, "minus_measured": {"volume": 0.05, "a": 0.005}, "volume_above_measured_percent": 0.4, "vCPU_hours": 0.31, "longest_run": "Our DFT code, PBE0 single point (4 atoms, 128 k-points, spin-polarised): 13 s on 16 vCPUs (Intel Xeon)"}, {"method": "r²SCAN0", "program": "our DFT code", "values": {"volume": 13.69, "a": 3.797}, "minus_measured": {"volume": -0.18, "a": -0.017}, "volume_above_measured_percent": -1.3, "vCPU_hours": 0.27, "longest_run": "Our DFT code, r²SCAN0 single point (4 atoms, 128 k-points): 12 s on 16 vCPUs (Intel Xeon)"}, {"method": "r²SCANh", "program": "our DFT code", "values": {"volume": 13.63, "a": 3.792}, "minus_measured": {"volume": -0.24, "a": -0.022}, "volume_above_measured_percent": -1.7, "vCPU_hours": 0.25, "longest_run": "Our DFT code, r²SCANh single point (4 atoms, 128 k-points, spin-polarised): 9 s on 16 vCPUs (AMD EPYC)"}]}}